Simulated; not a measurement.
{"formula": "CsH", "space_group": "Fm-3m", "property": "cell", "units": {"volume": "Å³ per atom", "a": "Å"}, "notes": ["The measured volume is a single paper's, mostly at room temperature, and other papers' can differ from it by 1 or 2%.", "A calculated cell leaves out zero-point and thermal expansion, unless its method names them.", "The starting structure is a measured one from the Crystallography Open Database, with 2 atoms in the primitive cell.", "A method without structure_from relaxed the crystal itself. Its time sums all of its runs on this crystal, with any search of magnetic orders. A method with structure_from starts from that ground state, whose runs its time leaves out, and so does one with relaxed_again_from, which then relaxes the crystal by its own method. Runs on elements and free atoms, which many crystals share, are mostly left out too. Machines differ, so like runs' times can differ severalfold. K-points are counted before symmetry."], "measured": [{"quantity": "volume", "value": 32.4, "conditions": "at an unlisted temperature", "source": "Wyckoff, Crystal Structures, volume 1, 1963; COD 9008622"}, {"quantity": "a", "value": 6.376, "conditions": "at an unlisted temperature", "source": "Wyckoff, Crystal Structures, volume 1, 1963; COD 9008622"}], "calculated": {"learned potentials": [{"method": "MACE-MPA-0 (a learned potential that was trained on PBE), at its own relaxed structure and not DFT's", "program": "UPET 0.3.1; MACE 0.3.16; ASE 3.30", "calculation": "a look by learned potentials", "values": {"volume": 31.95}, "minus_measured": {"volume": -0.45}, "vCPU_hours": 0.16, "longest_run": "The learned potentials MACE-MPA-0, PET-MAD, PET-OMat and PET-OMATPES, relaxation in each (11 atoms): 32 s on 4 vCPUs (AMD EPYC)", "time_is_shared_with": ["PET-MAD", "PET-OMATPES", "PET-OMat"]}, {"method": "PET-MAD (a learned potential that was trained on r²SCAN), at its own relaxed structure and not DFT's", "program": "UPET 0.3.1; MACE 0.3.16; ASE 3.30", "calculation": "a look by learned potentials", "values": {"volume": 32.35}, "minus_measured": {"volume": -0.05}, "vCPU_hours": 0.16, "longest_run": "The learned potentials MACE-MPA-0, PET-MAD, PET-OMat and PET-OMATPES, relaxation in each (11 atoms): 32 s on 4 vCPUs (AMD EPYC)", "time_is_shared_with": ["PET-OMATPES", "PET-OMat", "MACE-MPA-0"]}, {"method": "PET-OMat (a learned potential that was trained on PBE), at its own relaxed structure and not DFT's", "program": "UPET 0.3.1; MACE 0.3.16; ASE 3.30", "calculation": "a look by learned potentials", "values": {"volume": 33.42}, "minus_measured": {"volume": 1.02}, "vCPU_hours": 0.16, "longest_run": "The learned potentials MACE-MPA-0, PET-MAD, PET-OMat and PET-OMATPES, relaxation in each (11 atoms): 32 s on 4 vCPUs (AMD EPYC)", "time_is_shared_with": ["PET-MAD", "PET-OMATPES", "MACE-MPA-0"]}, {"method": "PET-OMATPES (a learned potential that was trained on r²SCAN), at its own relaxed structure and not DFT's", "program": "UPET 0.3.1; MACE 0.3.16; ASE 3.30", "calculation": "a look by learned potentials", "values": {"volume": 32.66}, "minus_measured": {"volume": 0.26}, "vCPU_hours": 0.16, "longest_run": "The learned potentials MACE-MPA-0, PET-MAD, PET-OMat and PET-OMATPES, relaxation in each (11 atoms): 32 s on 4 vCPUs (AMD EPYC)", "time_is_shared_with": ["PET-MAD", "PET-OMat", "MACE-MPA-0"]}], "the local density approximation": [{"method": "LDA", "program": "our DFT code", "values": {"volume": 28.32, "a": 6.096}, "minus_measured": {"volume": -4.08, "a": -0.28}, "volume_above_measured_percent": -12.6, "vCPU_hours": 0.0078, "longest_run": "Our DFT code, LDA relaxation (2 atoms, 5×5×5 k-mesh, 5 steps): 3 s on 4 vCPUs (AMD EPYC)"}], "GGAs": [{"method": "AM05", "program": "VASP 6.6.1", "values": {"volume": 32.75, "a": 6.399}, "minus_measured": {"volume": 0.35, "a": 0.023}, "volume_above_measured_percent": 1.1}, {"method": "BLYP", "program": "our DFT code", "values": {"volume": 35.87, "a": 6.596}, "minus_measured": {"volume": 3.47, "a": 0.22}, "volume_above_measured_percent": 10.7, "vCPU_hours": 0.016, "longest_run": "Our DFT code, BLYP relaxation (2 atoms, 5×5×5 k-mesh, 5 steps): 3 s on 4 vCPUs (AMD EPYC)"}, {"method": "PBE", "program": "VASP 6.6.1", "values": {"volume": 33.28, "a": 6.433}, "minus_measured": {"volume": 0.88, "a": 0.057}, "volume_above_measured_percent": 2.7}, {"method": "PBE", "program": "our DFT code", "values": {"volume": 33.29, "a": 6.434}, "minus_measured": {"volume": 0.89, "a": 0.058}, "volume_above_measured_percent": 2.8, "vCPU_hours": 0.011, "longest_run": "Our DFT code, PBE relaxation (2 atoms, 5×5×5 k-mesh, 4 steps): 3 s on 4 vCPUs (AMD EPYC)"}, {"method": "PBEsol", "program": "our DFT code", "values": {"volume": 30.48, "a": 6.248}, "minus_measured": {"volume": -1.92, "a": -0.128}, "volume_above_measured_percent": -5.9, "vCPU_hours": 0.01, "longest_run": "Our DFT code, PBEsol relaxation (2 atoms, 5×5×5 k-mesh, 4 steps): 3 s on 4 vCPUs (AMD EPYC)"}, {"method": "PBEsol", "program": "VASP 6.6.1", "values": {"volume": 30.48, "a": 6.247}, "minus_measured": {"volume": -1.92, "a": -0.129}, "volume_above_measured_percent": -5.9}, {"method": "revPBE", "program": "our DFT code", "values": {"volume": 36.13, "a": 6.612}, "minus_measured": {"volume": 3.73, "a": 0.236}, "volume_above_measured_percent": 11.5, "vCPU_hours": 0.012, "longest_run": "Our DFT code, revPBE single point (2 atoms, 5×5×5 k-mesh, spin-polarised): 2 s on 4 vCPUs (AMD EPYC)"}, {"method": "RPBE", "program": "our DFT code", "values": {"volume": 36.88, "a": 6.657}, "minus_measured": {"volume": 4.48, "a": 0.281}, "volume_above_measured_percent": 13.8, "vCPU_hours": 0.011, "longest_run": "Our DFT code, RPBE relaxation (2 atoms, 5×5×5 k-mesh, 5 steps): 2 s on 4 vCPUs (AMD EPYC)"}, {"method": "PBEsol, at 300 K with vibrations, on the crystal relaxed again in that", "program": "Our DFT code; the learned potential PET-OMAD; the learned potential PET-MAD; the learned potential PET-OMat", "relaxed_again_from": "r²SCAN+rVV10", "calculation": "quasi-harmonic phonons", "notes": ["Learned potentials only chose its wavevectors and screened its stability."], "values": {"volume": 32.44}, "details": {"volume": "and 30.56 without them"}, "minus_measured": {"volume": 0.04}, "vCPU_hours": 0.22, "longest_run": "Our DFT code, PBEsol single point (8 atoms, 112 k-points): 14 s on 4 vCPUs (AMD EPYC)"}], "GGAs with dispersion forces": [{"method": "BEEF-vdW", "program": "VASP 6.6.1", "values": {"volume": 34.69, "a": 6.523}, "minus_measured": {"volume": 2.29, "a": 0.147}, "volume_above_measured_percent": 7.1}, {"method": "optB86b-vdW", "program": "VASP 6.6.1", "values": {"volume": 31.06, "a": 6.287}, "minus_measured": {"volume": -1.34, "a": -0.089}, "volume_above_measured_percent": -4.1}, {"method": "optB88-vdW", "program": "VASP 6.6.1", "values": {"volume": 31.13, "a": 6.292}, "minus_measured": {"volume": -1.27, "a": -0.084}, "volume_above_measured_percent": -3.9}, {"method": "PBE+D3", "program": "our DFT code", "values": {"volume": 31.51, "a": 6.317}, "minus_measured": {"volume": -0.89, "a": -0.059}, "volume_above_measured_percent": -2.7, "vCPU_hours": 0.0089, "longest_run": "Our DFT code, PBE+D3 single point (2 atoms, 9×9×9 k-mesh): 2 s on 4 vCPUs (AMD EPYC)"}, {"method": "rev-vdW-DF2", "program": "VASP 6.6.1", "values": {"volume": 31.41, "a": 6.31}, "minus_measured": {"volume": -0.99, "a": -0.066}, "volume_above_measured_percent": -3.1}, {"method": "revPBE+D3", "program": "our DFT code", "values": {"volume": 32.86, "a": 6.406}, "minus_measured": {"volume": 0.46, "a": 0.03}, "volume_above_measured_percent": 1.4, "vCPU_hours": 0.014, "longest_run": "Our DFT code, revPBE+D3 relaxation (2 atoms, 5×5×5 k-mesh, 4 steps): 3 s on 4 vCPUs (AMD EPYC)"}, {"method": "rVV10", "program": "VASP 6.6.1", "values": {"volume": 30.85, "a": 6.272}, "minus_measured": {"volume": -1.55, "a": -0.104}, "volume_above_measured_percent": -4.8}, {"method": "vdW-DF-cx", "program": "VASP 6.6.1", "values": {"volume": 31.13, "a": 6.291}, "minus_measured": {"volume": -1.27, "a": -0.085}, "volume_above_measured_percent": -3.9}, {"method": "vdW-DF2", "program": "VASP 6.6.1", "values": {"volume": 33.59, "a": 6.453}, "minus_measured": {"volume": 1.19, "a": 0.077}, "volume_above_measured_percent": 3.7}, {"method": "vdW-DF3-opt2", "program": "VASP 6.6.1", "values": {"volume": 30.92, "a": 6.278}, "minus_measured": {"volume": -1.48, "a": -0.098}, "volume_above_measured_percent": -4.6}], "meta-GGAs": [{"method": "LAK", "program": "VASP 6.6.1", "values": {"volume": 32.3, "a": 6.369}, "minus_measured": {"volume": -0.1, "a": -0.007}, "volume_above_measured_percent": -0.3}, {"method": "MS2", "program": "VASP 6.6.1", "values": {"volume": 32.6, "a": 6.389}, "minus_measured": {"volume": 0.2, "a": 0.013}, "volume_above_measured_percent": 0.6}, {"method": "revTPSS", "program": "VASP 6.6.1", "values": {"volume": 32.44, "a": 6.379}, "minus_measured": {"volume": 0.04, "a": 0.003}, "volume_above_measured_percent": 0.1}, {"method": "r²SCAN", "program": "our DFT code", "values": {"volume": 32.4, "a": 6.376}, "minus_measured": {"volume": 0.0, "a": 0.0}, "volume_above_measured_percent": 0.0, "vCPU_hours": 0.011, "longest_run": "Our DFT code, r²SCAN single point (2 atoms, 5×5×5 k-mesh, spin-polarised): 2 s on 4 vCPUs (AMD EPYC)"}, {"method": "r²SCAN", "program": "VASP 6.6.1", "values": {"volume": 32.4, "a": 6.376}, "minus_measured": {"volume": 0.0, "a": 0.0}, "volume_above_measured_percent": 0.0}, {"method": "r²SCAN", "program": "ABINIT 10.8.3", "values": {"volume": 32.76, "a": 6.399}, "minus_measured": {"volume": 0.36, "a": 0.023}, "volume_above_measured_percent": 1.1}, {"method": "r²SCAN+D3", "program": "our DFT code", "values": {"volume": 31.57, "a": 6.321}, "minus_measured": {"volume": -0.83, "a": -0.055}, "volume_above_measured_percent": -2.6, "vCPU_hours": 0.013, "longest_run": "Our DFT code, r²SCAN+D3 single point (2 atoms, 5×5×5 k-mesh, spin-polarised): 5 s on 4 vCPUs (AMD EPYC)"}, {"method": "r²SCAN+D4", "program": "our DFT code", "values": {"volume": 31.3, "a": 6.303}, "minus_measured": {"volume": -1.1, "a": -0.073}, "volume_above_measured_percent": -3.4, "vCPU_hours": 0.016, "longest_run": "Our DFT code, r²SCAN+D4 single point (2 atoms, 5×5×5 k-mesh, spin-polarised): 4 s on 4 vCPUs (AMD EPYC)"}, {"method": "r²SCAN+rVV10", "program": "our DFT code", "values": {"volume": 31.04, "a": 6.285}, "minus_measured": {"volume": -1.36, "a": -0.091}, "volume_above_measured_percent": -4.2, "vCPU_hours": 0.026, "longest_run": "Our DFT code, r²SCAN+rVV10 relaxation (2 atoms, 5×5×5 k-mesh, 4 steps): 5 s on 4 vCPUs (AMD EPYC)"}, {"method": "SCAN", "program": "VASP 6.6.1", "values": {"volume": 32.02, "a": 6.351}, "minus_measured": {"volume": -0.38, "a": -0.025}, "volume_above_measured_percent": -1.2}, {"method": "r²SCAN+rVV10, at 300 K with vibrations", "program": "Our DFT code; the learned potential PET-OMAD; the learned potential PET-MAD; the learned potential PET-OMat", "structure_from": "r²SCAN+rVV10", "calculation": "quasi-harmonic phonons", "notes": ["Learned potentials only chose its wavevectors and screened its stability."], "values": {"volume": 32.7}, "details": {"volume": "and 31.04 without them"}, "minus_measured": {"volume": 0.3}, "vCPU_hours": 5.9, "longest_run": "Our DFT code, r²SCAN+rVV10 single point (12 atoms, 36 k-points): 3.0 min on 4 vCPUs (AMD EPYC)"}], "hybrid functionals": [{"method": "B3LYP", "program": "our DFT code", "values": {"volume": 34.65, "a": 6.52}, "minus_measured": {"volume": 2.25, "a": 0.144}, "volume_above_measured_percent": 6.9, "vCPU_hours": 0.09, "longest_run": "Our DFT code, B3LYP single point with band energies (2 atoms, 5×5×5 k-mesh, bands at 1 k-point): 8 s on 16 vCPUs (Intel Xeon)"}, {"method": "HSE06", "program": "our DFT code", "values": {"volume": 32.62, "a": 6.39}, "minus_measured": {"volume": 0.22, "a": 0.014}, "volume_above_measured_percent": 0.7, "vCPU_hours": 0.069, "longest_run": "Our DFT code, HSE06 relaxation (2 atoms, 4×4×4 k-mesh, 3 steps): 8 s on 16 vCPUs (Intel Xeon)"}, {"method": "HSE06", "program": "VASP 6.6.1", "values": {"volume": 32.79, "a": 6.401}, "minus_measured": {"volume": 0.39, "a": 0.025}, "volume_above_measured_percent": 1.2}, {"method": "HSE06+D3", "program": "our DFT code", "values": {"volume": 29.87, "a": 6.206}, "minus_measured": {"volume": -2.53, "a": -0.17}, "volume_above_measured_percent": -7.8, "vCPU_hours": 0.13, "longest_run": "Our DFT code, HSE06+D3 relaxation (2 atoms, 5×5×5 k-mesh, 4 steps): 19 s on 16 vCPUs (AMD EPYC)"}, {"method": "HSEsol", "program": "our DFT code", "values": {"volume": 30.81, "a": 6.27}, "minus_measured": {"volume": -1.59, "a": -0.106}, "volume_above_measured_percent": -4.9, "vCPU_hours": 0.16, "longest_run": "Our DFT code, HSEsol relaxation (2 atoms, 4×4×4 k-mesh, 4 steps): 20 s on 16 vCPUs (Intel Xeon)"}, {"method": "PBE0", "program": "our DFT code", "values": {"volume": 32.72, "a": 6.397}, "minus_measured": {"volume": 0.32, "a": 0.021}, "volume_above_measured_percent": 1.0, "vCPU_hours": 0.11, "longest_run": "Our DFT code, PBE0 relaxation (2 atoms, 4×4×4 k-mesh, 5 steps): 13 s on 16 vCPUs (Intel Xeon)"}, {"method": "r²SCAN0", "program": "our DFT code", "values": {"volume": 32.4, "a": 6.376}, "minus_measured": {"volume": 0.0, "a": 0.0}, "volume_above_measured_percent": 0.0, "vCPU_hours": 0.061, "longest_run": "Our DFT code, r²SCAN0 single point with band energies (2 atoms, 5×5×5 k-mesh, bands at 1 k-point): 5 s on 16 vCPUs (AMD EPYC)"}, {"method": "r²SCANh", "program": "our DFT code", "values": {"volume": 32.4, "a": 6.376}, "minus_measured": {"volume": 0.0, "a": 0.0}, "volume_above_measured_percent": 0.0, "vCPU_hours": 0.061, "longest_run": "Our DFT code, r²SCANh relaxation (2 atoms, 4×4×4 k-mesh, 2 steps): 5 s on 16 vCPUs (Intel Xeon)"}], "quantum Monte Carlo and coupled clusters": [{"method": "AFQMC", "program": "Our DFT code; VASP 6.6.1", "structure_from": "r²SCAN+rVV10", "calculation": "AFQMC on the volume", "qualified_as": {"volume": "in a supercell of 8 atoms, carried to the infinite crystal by the RPA"}, "uncertainty_of_the_calculation": {"volume": 0.58}, "notes": ["Our DFT code calculated the energy by auxiliary-field quantum Monte Carlo (AFQMC) at 28.09, 31.04 and 34.30 Å³ per atom, in a supercell of 8 atoms at one k-point, with a basis made from PBEsol's orbitals. VASP carried it to the infinite crystal by the random-phase approximation (RPA) on Hartree–Fock orbitals."], "values": {"volume": 31.39}, "minus_measured": {"volume": -1.01}}]}, "without_a_value": [{"methods": ["r²SCAN-L in VASP"], "why": "Our set-up doesn't run it."}, {"methods": ["OFR2 in VASP"], "why": "Our set-up doesn't run it."}]}